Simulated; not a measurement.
{"formula": "CaC2", "space_group": "I4/mmm", "property": "formation and cohesive energy", "units": {"formation energy": "eV per atom", "cohesive energy": "eV per atom"}, "notes": ["A measured enthalpy of formation is usually for about 298 K, and from the elements in their standard states. It includes zero-point motion and the heat that the compound and its elements take up from 0 K, which a calculated formation energy leaves out.", "The starting structure is a calculated one from the Materials Project, with 3 atoms in the primitive cell.", "A method without structure_from relaxed the crystal itself. Its time sums all of its runs on this crystal, with any search of magnetic orders. A method with structure_from starts from that ground state, whose runs its time leaves out, and so does one with relaxed_again_from, which then relaxes the crystal by its own method. Runs on elements and free atoms, which many crystals share, are mostly left out too. Machines differ, so like runs' times can differ severalfold. K-points are counted before symmetry."], "measured": [{"quantity": "enthalpy of formation", "value": -0.21, "conditions": "at 298 K, taken here to be of the form with space group I4/mmm", "source": "quoted by Li et al., Nature Communications, 2015"}, {"quantity": "cohesive energy", "value": 5.78, "conditions": "as an enthalpy, which we made from the first enthalpy of formation above and the elements' measured enthalpies of atomisation at 298 K", "source": "for the elements, Cox et al., CODATA Key Values for Thermodynamics, 1989", "remark": "Vibrations, and the free atoms' spin–orbit coupling, usually put such a value below the cohesive energy that is calculated without them, most of all with light or with heavy elements."}], "calculated": {"learned potentials": [{"method": "MACE-MPA-0 (a learned potential that was trained on PBE), at its own relaxed structure and not DFT's", "program": "UPET 0.3.1; MACE 0.3.16; ASE 3.30", "values": {"formation energy": 0.02}, "minus_measured": {"formation energy": 0.23}, "vCPU_hours": 0.55, "longest_run": "The learned potentials MACE-MPA-0, PET-MAD, PET-OMat and PET-OMATPES, relaxation in each (19 atoms): 61 s on 4 vCPUs (AMD EPYC)", "time_is_shared_with": ["PET-MAD", "PET-OMATPES", "PET-OMat"]}, {"method": "PET-MAD (a learned potential that was trained on r²SCAN), at its own relaxed structure and not DFT's", "program": "UPET 0.3.1; MACE 0.3.16; ASE 3.30", "values": {"formation energy": -0.129}, "minus_measured": {"formation energy": 0.081}, "vCPU_hours": 0.55, "longest_run": "The learned potentials MACE-MPA-0, PET-MAD, PET-OMat and PET-OMATPES, relaxation in each (19 atoms): 61 s on 4 vCPUs (AMD EPYC)", "time_is_shared_with": ["PET-OMATPES", "PET-OMat", "MACE-MPA-0"]}, {"method": "PET-OMat (a learned potential that was trained on PBE), at its own relaxed structure and not DFT's", "program": "UPET 0.3.1; MACE 0.3.16; ASE 3.30", "values": {"formation energy": -0.006}, "minus_measured": {"formation energy": 0.204}, "vCPU_hours": 0.55, "longest_run": "The learned potentials MACE-MPA-0, PET-MAD, PET-OMat and PET-OMATPES, relaxation in each (19 atoms): 61 s on 4 vCPUs (AMD EPYC)", "time_is_shared_with": ["PET-MAD", "PET-OMATPES", "MACE-MPA-0"]}, {"method": "PET-OMATPES (a learned potential that was trained on r²SCAN), at its own relaxed structure and not DFT's", "program": "UPET 0.3.1; MACE 0.3.16; ASE 3.30", "values": {"formation energy": -0.139}, "minus_measured": {"formation energy": 0.071}, "vCPU_hours": 0.55, "longest_run": "The learned potentials MACE-MPA-0, PET-MAD, PET-OMat and PET-OMATPES, relaxation in each (19 atoms): 61 s on 4 vCPUs (AMD EPYC)", "time_is_shared_with": ["PET-MAD", "PET-OMat", "MACE-MPA-0"]}], "the local density approximation": [{"method": "LDA", "program": "our DFT code", "notes": ["Its PAW files were made for PBE, and in tests two programs' LDA formation energies typically differed by 0.01 eV per atom, and by 0.02 in oxides."], "values": {"formation energy": 0.08}, "minus_measured": {"formation energy": 0.29}, "vCPU_hours": 0.019, "longest_run": "Our DFT code, LDA relaxation (3 atoms, 200 k-points, 6 steps): 4 s on 4 vCPUs (Intel Xeon)"}], "GGAs": [{"method": "BLYP", "program": "our DFT code", "values": {"formation energy": -0.205}, "minus_measured": {"formation energy": 0.005}, "vCPU_hours": 0.019, "longest_run": "Our DFT code, BLYP relaxation (3 atoms, 200 k-points, 5 steps): 4 s on 4 vCPUs (Intel Xeon)"}, {"method": "PBE", "program": "VASP 6.6.1", "values": {"formation energy": 0.013}, "minus_measured": {"formation energy": 0.223}}, {"method": "PBE", "program": "our DFT code", "values": {"formation energy": 0.013}, "minus_measured": {"formation energy": 0.223}, "vCPU_hours": 0.019, "longest_run": "Our DFT code, PBE single point (3 atoms, 200 k-points, spin-polarised): 4 s on 4 vCPUs (Intel Xeon)"}, {"method": "PBEsol", "program": "our DFT code", "values": {"formation energy": 0.075}, "minus_measured": {"formation energy": 0.285}, "vCPU_hours": 0.018, "longest_run": "Our DFT code, PBEsol relaxation (3 atoms, 200 k-points, 6 steps): 4 s on 4 vCPUs (Intel Xeon)"}, {"method": "PBEsol", "program": "VASP 6.6.1", "values": {"formation energy": 0.073}, "minus_measured": {"formation energy": 0.283}}, {"method": "revPBE", "program": "our DFT code", "values": {"formation energy": 0.005}, "minus_measured": {"formation energy": 0.215}, "vCPU_hours": 0.018, "longest_run": "Our DFT code, revPBE single point (3 atoms, 200 k-points, spin-polarised): 4 s on 4 vCPUs (Intel Xeon)"}, {"method": "RPBE", "program": "our DFT code", "values": {"formation energy": -0.002}, "minus_measured": {"formation energy": 0.208}, "vCPU_hours": 0.02, "longest_run": "Our DFT code, RPBE single point (3 atoms, 200 k-points, spin-polarised): 4 s on 4 vCPUs (Intel Xeon)"}], "GGAs with dispersion forces": [{"method": "BEEF-vdW", "program": "VASP 6.6.1", "values": {"formation energy": -0.128}, "minus_measured": {"formation energy": 0.082}}, {"method": "optB86b-vdW", "program": "VASP 6.6.1", "values": {"formation energy": -0.088}, "minus_measured": {"formation energy": 0.122}}, {"method": "optB88-vdW", "program": "VASP 6.6.1", "values": {"formation energy": -0.174}, "minus_measured": {"formation energy": 0.036}}, {"method": "PBE+D3", "program": "our DFT code", "values": {"formation energy": 0.0}, "minus_measured": {"formation energy": 0.21}, "vCPU_hours": 0.017, "longest_run": "Our DFT code, PBE+D3 single point (3 atoms, 200 k-points, spin-polarised): 3 s on 4 vCPUs (Intel Xeon)"}, {"method": "rev-vdW-DF2", "program": "VASP 6.6.1", "values": {"formation energy": -0.081}, "minus_measured": {"formation energy": 0.129}}, {"method": "revPBE+D3", "program": "our DFT code", "values": {"formation energy": -0.017}, "minus_measured": {"formation energy": 0.193}, "vCPU_hours": 0.017, "longest_run": "Our DFT code, revPBE+D3 single point (3 atoms, 200 k-points, spin-polarised): 3 s on 4 vCPUs (Intel Xeon)"}, {"method": "rVV10", "program": "VASP 6.6.1", "values": {"formation energy": -0.12}, "minus_measured": {"formation energy": 0.09}}, {"method": "vdW-DF-cx", "program": "VASP 6.6.1", "values": {"formation energy": -0.052}, "minus_measured": {"formation energy": 0.158}}, {"method": "vdW-DF2", "program": "VASP 6.6.1", "values": {"formation energy": -0.349}, "minus_measured": {"formation energy": -0.139}}, {"method": "vdW-DF3-opt2", "program": "VASP 6.6.1", "values": {"formation energy": -0.073}, "minus_measured": {"formation energy": 0.137}}, {"method": "BEEF-vdW, with its ensemble's spread", "program": "VASP 6.6.1", "relaxed_again_from": "r²SCAN", "uncertainty_of_the_calculation": {"formation energy": 0.2}, "values": {"formation energy": -0.128}, "minus_measured": {"formation energy": 0.082}}], "meta-GGAs": [{"method": "LAK", "program": "VASP 6.6.1", "values": {"formation energy": -0.116}, "minus_measured": {"formation energy": 0.094}}, {"method": "MS2", "program": "VASP 6.6.1", "values": {"formation energy": -0.036}, "minus_measured": {"formation energy": 0.174}}, {"method": "OFR2", "program": "VASP 6.6.1", "notes": ["In our tests this functional took one or more elements, which it isn't run on, to energies that seem too low by over 0.1 eV per atom. A compound could do the same."], "values": {"formation energy": -0.098}, "minus_measured": {"formation energy": 0.112}}, {"method": "revTPSS", "program": "VASP 6.6.1", "notes": ["In our tests this functional took one or more elements, which it isn't run on, to energies that seem too low by over 0.1 eV per atom. A compound could do the same."], "values": {"formation energy": -0.115}, "minus_measured": {"formation energy": 0.095}}, {"method": "r²SCAN", "program": "our DFT code", "values": {"formation energy": -0.139, "cohesive energy": 5.91}, "minus_measured": {"formation energy": 0.071, "cohesive energy": 0.13}, "vCPU_hours": 0.03, "longest_run": "Our DFT code, r²SCAN single point (3 atoms, 200 k-points, spin-polarised): 6 s on 4 vCPUs (AMD EPYC)"}, {"method": "r²SCAN", "program": "VASP 6.6.1", "values": {"formation energy": -0.136, "cohesive energy": 5.91}, "minus_measured": {"formation energy": 0.074, "cohesive energy": 0.13}}, {"method": "r²SCAN", "program": "ABINIT 10.8.3", "values": {"formation energy": -0.126}, "minus_measured": {"formation energy": 0.084}}, {"method": "r²SCAN+D3", "program": "our DFT code", "values": {"formation energy": -0.142}, "minus_measured": {"formation energy": 0.068}, "vCPU_hours": 0.021, "longest_run": "Our DFT code, r²SCAN+D3 relaxation (3 atoms, 200 k-points, 6 steps): 4 s on 4 vCPUs (Intel Xeon)"}, {"method": "r²SCAN+D4", "program": "our DFT code", "values": {"formation energy": -0.123}, "minus_measured": {"formation energy": 0.087}, "vCPU_hours": 0.02, "longest_run": "Our DFT code, r²SCAN+D4 relaxation (3 atoms, 200 k-points, 6 steps): 4 s on 4 vCPUs (Intel Xeon)"}, {"method": "r²SCAN+rVV10", "program": "our DFT code", "values": {"formation energy": -0.141, "cohesive energy": 6.02}, "minus_measured": {"formation energy": 0.069, "cohesive energy": 0.24}, "vCPU_hours": 0.02, "longest_run": "Our DFT code, r²SCAN+rVV10 single point (3 atoms, 200 k-points, spin-polarised): 4 s on 4 vCPUs (Intel Xeon)"}, {"method": "r²SCAN-L", "program": "VASP 6.6.1", "notes": ["In our tests this functional took one or more elements, which it isn't run on, to energies that seem too low by over 0.1 eV per atom. A compound could do the same."], "values": {"formation energy": -0.159}, "minus_measured": {"formation energy": 0.051}}, {"method": "SCAN", "program": "VASP 6.6.1", "values": {"formation energy": -0.113}, "minus_measured": {"formation energy": 0.097}}], "hybrid functionals": [{"method": "B3LYP", "program": "our DFT code", "values": {"formation energy": -0.232}, "minus_measured": {"formation energy": -0.022}, "vCPU_hours": 0.1, "longest_run": "Our DFT code, B3LYP relaxation (3 atoms, 5×5×5 k-mesh, 6 steps): 8 s on 16 vCPUs (AMD EPYC)"}, {"method": "HSE06", "program": "our DFT code", "values": {"formation energy": -0.014}, "minus_measured": {"formation energy": 0.196}, "vCPU_hours": 0.17, "longest_run": "Our DFT code, HSE06 relaxation (3 atoms, 5×5×5 k-mesh, 5 steps): 25 s on 16 vCPUs (Intel Xeon)"}, {"method": "HSE06", "program": "VASP 6.6.1", "values": {"formation energy": -0.013}, "minus_measured": {"formation energy": 0.197}}, {"method": "HSE06+D3", "program": "our DFT code", "values": {"formation energy": -0.043}, "minus_measured": {"formation energy": 0.167}, "vCPU_hours": 0.08, "longest_run": "Our DFT code, HSE06+D3 relaxation (3 atoms, 5×5×5 k-mesh, 5 steps): 6 s on 16 vCPUs (AMD EPYC)"}, {"method": "HSEsol", "program": "our DFT code", "values": {"formation energy": 0.017}, "minus_measured": {"formation energy": 0.227}, "vCPU_hours": 0.11, "longest_run": "Our DFT code, HSEsol relaxation (3 atoms, 5×5×5 k-mesh, 5 steps): 13 s on 16 vCPUs (Intel Xeon)"}, {"method": "PBE0", "program": "our DFT code", "values": {"formation energy": -0.033}, "minus_measured": {"formation energy": 0.177}, "vCPU_hours": 0.086, "longest_run": "Our DFT code, r²SCAN single point (3 atoms, 200 k-points, spin-polarised): 6 s on 4 vCPUs (AMD EPYC)"}, {"method": "r²SCAN0", "program": "our DFT code", "values": {"formation energy": -0.143}, "minus_measured": {"formation energy": 0.067}, "vCPU_hours": 0.086, "longest_run": "Our DFT code, r²SCAN0 relaxation (3 atoms, 5×5×5 k-mesh, 5 steps): 7 s on 16 vCPUs (Intel Xeon)"}, {"method": "r²SCANh", "program": "our DFT code", "values": {"formation energy": -0.141}, "minus_measured": {"formation energy": 0.069}, "vCPU_hours": 0.083, "longest_run": "Our DFT code, r²SCANh relaxation (3 atoms, 5×5×5 k-mesh, 4 steps): 7 s on 16 vCPUs (AMD EPYC)"}], "the RPA": [{"method": "RPA", "program": "VASP 6.6.1", "structure_from": "r²SCAN", "uncertainty_of_the_calculation": {"formation energy": 0.03, "cohesive energy": 0.05}, "notes": ["The RPA's orbitals, r²SCAN's and not PBEsol's, were chosen here partly because they matched measured energies and volumes slightly better, in tests that may have included this crystal."], "values": {"formation energy": -0.23, "cohesive energy": 5.48}, "minus_measured": {"formation energy": -0.02, "cohesive energy": -0.3}}], "quantum Monte Carlo and coupled clusters": [{"method": "AFQMC", "program": "Our DFT code; VASP 6.6.1", "structure_from": "r²SCAN", "uncertainty_of_the_calculation": {"cohesive energy": 0.06}, "notes": ["Our DFT code calculated the energy by auxiliary-field quantum Monte Carlo (AFQMC) for the structure that r²SCAN relaxed, in a supercell of 15 atoms at one k-point, with a basis made from PBEsol's orbitals. VASP carried it to the infinite crystal by the random-phase approximation (RPA) on Hartree–Fock orbitals."], "values": {"cohesive energy": 5.8}, "minus_measured": {"cohesive energy": 0.02}}, {"method": "diffusion Monte Carlo", "program": "QMCPACK 4.4.0; Quantum ESPRESSO 7.5", "structure_from": "r²SCAN", "uncertainty_of_the_calculation": {"cohesive energy": 0.07}, "values": {"cohesive energy": 5.86}, "minus_measured": {"cohesive energy": 0.08}}]}, "without_a_value": [{"methods": ["AM05 in VASP"], "why": "It ran, and gave no value of this that we count. Its report says: Elemental C couldn't be calculated in AM05, so there is no formation energy."}]}